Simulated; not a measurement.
{"formula": "Ga2Sn2S5", "space_group": "Pna2_1", "property": "cell", "units": {"volume": "Å³ per atom", "a": "Å", "b": "Å", "c": "Å"}, "notes": ["The measured volume is a single paper's, mostly at room temperature, and other papers' can differ from it by 1 or 2%.", "A calculated cell leaves out zero-point and thermal expansion, unless its method names them.", "The starting structure is a measured one from the Crystallography Open Database, with 36 atoms in the primitive cell.", "A method without structure_from relaxed the crystal itself. Its time sums all of its runs on this crystal, with any search of magnetic orders. A method with structure_from starts from that ground state, whose runs its time leaves out, and so does one with relaxed_again_from, which then relaxes the crystal by its own method. Runs on elements and free atoms, which many crystals share, are mostly left out too. Machines differ, so like runs' times can differ severalfold. K-points are counted before symmetry."], "measured": [{"quantity": "volume", "value": 23.33, "conditions": "at an unlisted temperature", "source": "Acta Crystallographica C 39, 814, 1983; COD 2020143"}, {"quantity": "a", "value": 12.41, "conditions": "at an unlisted temperature", "source": "Acta Crystallographica C 39, 814, 1983; COD 2020143"}, {"quantity": "b", "value": 6.22, "conditions": "at an unlisted temperature", "source": "Acta Crystallographica C 39, 814, 1983; COD 2020143"}, {"quantity": "c", "value": 10.88, "conditions": "at an unlisted temperature", "source": "Acta Crystallographica C 39, 814, 1983; COD 2020143"}], "calculated": {"the local density approximation": [{"method": "LDA", "program": "our DFT code", "values": {"volume": 21.97, "a": 12.18, "b": 6.119, "c": 10.614}, "minus_measured": {"volume": -1.36, "a": -0.23, "b": -0.101, "c": -0.266}, "volume_above_measured_percent": -5.8, "vCPU_hours": 0.78, "longest_run": "Our DFT code, LDA single point (36 atoms, 12 k-points, spin-polarised): 69 s on 4 vCPUs (Intel Xeon)"}], "GGAs": [{"method": "AM05", "program": "VASP 6.6.1", "values": {"volume": 23.67, "a": 12.481, "b": 6.285, "c": 10.862}, "minus_measured": {"volume": 0.34, "a": 0.071, "b": 0.065, "c": -0.018}, "volume_above_measured_percent": 1.4}, {"method": "BLYP", "program": "our DFT code", "values": {"volume": 27.82, "a": 13.232, "b": 6.683, "c": 11.324}, "minus_measured": {"volume": 4.49, "a": 0.822, "b": 0.463, "c": 0.444}, "volume_above_measured_percent": 19.2, "vCPU_hours": 0.6, "longest_run": "Our DFT code, BLYP single point (36 atoms, 12 k-points, spin-polarised): 95 s on 4 vCPUs (Intel Xeon)"}, {"method": "PBE", "program": "VASP 6.6.1", "values": {"volume": 24.99, "a": 12.728, "b": 6.408, "c": 11.031}, "minus_measured": {"volume": 1.66, "a": 0.318, "b": 0.188, "c": 0.151}, "volume_above_measured_percent": 7.1}, {"method": "PBE", "program": "our DFT code", "values": {"volume": 24.99, "a": 12.732, "b": 6.408, "c": 11.028}, "minus_measured": {"volume": 1.66, "a": 0.322, "b": 0.188, "c": 0.148}, "volume_above_measured_percent": 7.1, "vCPU_hours": 0.63, "longest_run": "Our DFT code, PBE single point (36 atoms, 12 k-points, spin-polarised): 94 s on 4 vCPUs (Intel Xeon)"}, {"method": "PBEsol", "program": "our DFT code", "values": {"volume": 22.88, "a": 12.344, "b": 6.203, "c": 10.758}, "minus_measured": {"volume": -0.45, "a": -0.066, "b": -0.017, "c": -0.122}, "volume_above_measured_percent": -1.9, "vCPU_hours": 0.71, "longest_run": "Our DFT code, PBEsol single point (36 atoms, 12 k-points, spin-polarised): 73 s on 4 vCPUs (Intel Xeon)"}, {"method": "PBEsol", "program": "VASP 6.6.1", "values": {"volume": 22.89, "a": 12.337, "b": 6.198, "c": 10.777}, "minus_measured": {"volume": -0.44, "a": -0.073, "b": -0.022, "c": -0.103}, "volume_above_measured_percent": -1.9}, {"method": "revPBE", "program": "our DFT code", "values": {"volume": 26.49, "a": 12.968, "b": 6.553, "c": 11.22}, "minus_measured": {"volume": 3.16, "a": 0.558, "b": 0.333, "c": 0.34}, "volume_above_measured_percent": 13.5, "vCPU_hours": 1.1, "longest_run": "Our DFT code, revPBE single point with band energies (36 atoms, 12 k-points, bands at 40 k-points): 78 s on 16 vCPUs (AMD EPYC)"}, {"method": "RPBE", "program": "our DFT code", "values": {"volume": 27.05, "a": 13.061, "b": 6.601, "c": 11.295}, "minus_measured": {"volume": 3.72, "a": 0.651, "b": 0.381, "c": 0.415}, "volume_above_measured_percent": 16.0, "vCPU_hours": 0.94, "longest_run": "Our DFT code, RPBE single point (36 atoms, 12 k-points, spin-polarised): 84 s on 4 vCPUs (Intel Xeon)"}], "GGAs with dispersion forces": [{"method": "BEEF-vdW", "program": "VASP 6.6.1", "values": {"volume": 25.58, "a": 12.811, "b": 6.436, "c": 11.166}, "minus_measured": {"volume": 2.25, "a": 0.401, "b": 0.216, "c": 0.286}, "volume_above_measured_percent": 9.6}, {"method": "optB86b-vdW", "program": "VASP 6.6.1", "values": {"volume": 23.47, "a": 12.421, "b": 6.235, "c": 10.911}, "minus_measured": {"volume": 0.14, "a": 0.011, "b": 0.015, "c": 0.031}, "volume_above_measured_percent": 0.6}, {"method": "optB88-vdW", "program": "VASP 6.6.1", "values": {"volume": 24.13, "a": 12.556, "b": 6.295, "c": 10.988}, "minus_measured": {"volume": 0.8, "a": 0.146, "b": 0.075, "c": 0.108}, "volume_above_measured_percent": 3.4}, {"method": "PBE+D3", "program": "our DFT code", "values": {"volume": 23.04, "a": 12.356, "b": 6.211, "c": 10.808}, "minus_measured": {"volume": -0.29, "a": -0.054, "b": -0.009, "c": -0.072}, "volume_above_measured_percent": -1.2, "vCPU_hours": 0.76, "longest_run": "Our DFT code, PBE+D3 single point (36 atoms, 12 k-points, spin-polarised): 79 s on 4 vCPUs (Intel Xeon)"}, {"method": "rev-vdW-DF2", "program": "VASP 6.6.1", "values": {"volume": 23.64, "a": 12.462, "b": 6.251, "c": 10.927}, "minus_measured": {"volume": 0.31, "a": 0.052, "b": 0.031, "c": 0.047}, "volume_above_measured_percent": 1.4}, {"method": "revPBE+D3", "program": "our DFT code", "values": {"volume": 22.37, "a": 12.182, "b": 6.15, "c": 10.75}, "minus_measured": {"volume": -0.96, "a": -0.228, "b": -0.07, "c": -0.13}, "volume_above_measured_percent": -4.1, "vCPU_hours": 0.72, "longest_run": "Our DFT code, revPBE+D3 single point (36 atoms, 12 k-points, spin-polarised): 80 s on 4 vCPUs (Intel Xeon)"}, {"method": "rVV10", "program": "VASP 6.6.1", "values": {"volume": 24.42, "a": 12.642, "b": 6.317, "c": 11.009}, "minus_measured": {"volume": 1.09, "a": 0.232, "b": 0.097, "c": 0.129}, "volume_above_measured_percent": 4.7}, {"method": "vdW-DF-cx", "program": "VASP 6.6.1", "values": {"volume": 22.92, "a": 12.302, "b": 6.184, "c": 10.845}, "minus_measured": {"volume": -0.41, "a": -0.108, "b": -0.036, "c": -0.035}, "volume_above_measured_percent": -1.8}, {"method": "vdW-DF2", "program": "VASP 6.6.1", "values": {"volume": 27.04, "a": 13.117, "b": 6.551, "c": 11.328}, "minus_measured": {"volume": 3.71, "a": 0.707, "b": 0.331, "c": 0.448}, "volume_above_measured_percent": 15.9}, {"method": "vdW-DF3-opt2", "program": "VASP 6.6.1", "values": {"volume": 23.42, "a": 12.417, "b": 6.228, "c": 10.9}, "minus_measured": {"volume": 0.09, "a": 0.007, "b": 0.008, "c": 0.02}, "volume_above_measured_percent": 0.4}], "meta-GGAs": [{"method": "LAK", "program": "VASP 6.6.1", "values": {"volume": 25.69, "a": 12.84, "b": 6.44, "c": 11.185}, "minus_measured": {"volume": 2.36, "a": 0.43, "b": 0.22, "c": 0.305}, "volume_above_measured_percent": 10.1}, {"method": "MS2", "program": "VASP 6.6.1", "values": {"volume": 23.89, "a": 12.526, "b": 6.277, "c": 10.938}, "minus_measured": {"volume": 0.56, "a": 0.116, "b": 0.057, "c": 0.058}, "volume_above_measured_percent": 2.4}, {"method": "OFR2", "program": "VASP 6.6.1", "values": {"volume": 23.24, "a": 12.373, "b": 6.235, "c": 10.845}, "minus_measured": {"volume": -0.09, "a": -0.037, "b": 0.015, "c": -0.035}, "volume_above_measured_percent": -0.4}, {"method": "r²SCAN", "program": "our DFT code", "values": {"volume": 24.22, "a": 12.554, "b": 6.328, "c": 10.973}, "minus_measured": {"volume": 0.89, "a": 0.144, "b": 0.108, "c": 0.093}, "volume_above_measured_percent": 3.8, "vCPU_hours": 0.76, "longest_run": "Our DFT code, r²SCAN single point with band energies (36 atoms, 12 k-points, bands at 40 k-points): 38 s on 16 vCPUs (AMD EPYC)"}, {"method": "r²SCAN", "program": "ABINIT 10.8.3", "values": {"volume": 24.23, "a": 12.558, "b": 6.325, "c": 10.98}, "minus_measured": {"volume": 0.9, "a": 0.148, "b": 0.105, "c": 0.1}, "volume_above_measured_percent": 3.9}, {"method": "r²SCAN+D3", "program": "our DFT code", "values": {"volume": 23.44, "a": 12.416, "b": 6.254, "c": 10.869}, "minus_measured": {"volume": 0.11, "a": 0.006, "b": 0.034, "c": -0.011}, "volume_above_measured_percent": 0.5, "vCPU_hours": 0.62, "longest_run": "Our DFT code, r²SCAN+D3 single point with band energies (36 atoms, 12 k-points, bands at 48 k-points): 34 s on 16 vCPUs (AMD EPYC)"}, {"method": "r²SCAN+D4", "program": "our DFT code", "values": {"volume": 23.92, "a": 12.494, "b": 6.271, "c": 10.989}, "minus_measured": {"volume": 0.59, "a": 0.084, "b": 0.051, "c": 0.109}, "volume_above_measured_percent": 2.5, "vCPU_hours": 0.92, "longest_run": "Our DFT code, r²SCAN+D4 single point with band energies (36 atoms, 12 k-points, bands at 35 k-points): 57 s on 16 vCPUs (Intel Xeon)"}, {"method": "r²SCAN+rVV10", "program": "our DFT code", "values": {"volume": 23.42, "a": 12.406, "b": 6.248, "c": 10.877}, "minus_measured": {"volume": 0.09, "a": -0.004, "b": 0.028, "c": -0.003}, "volume_above_measured_percent": 0.4, "vCPU_hours": 0.72, "longest_run": "Our DFT code, r²SCAN+rVV10 single point with band energies (36 atoms, 12 k-points, bands at 28 k-points): 44 s on 16 vCPUs (Intel Xeon)"}, {"method": "SCAN", "program": "VASP 6.6.1", "values": {"volume": 23.89, "a": 12.527, "b": 6.294, "c": 10.909}, "minus_measured": {"volume": 0.56, "a": 0.117, "b": 0.074, "c": 0.029}, "volume_above_measured_percent": 2.4}], "hybrid functionals": [{"method": "B3LYP", "program": "our DFT code", "values": {"volume": 26.74, "a": 13.03, "b": 6.581, "c": 11.226}, "minus_measured": {"volume": 3.41, "a": 0.62, "b": 0.361, "c": 0.346}, "volume_above_measured_percent": 14.6, "vCPU_hours": 2.9, "longest_run": "Our DFT code, B3LYP relaxation (36 atoms, 12 k-points, 8 steps): 2.9 min on 32 vCPUs (AMD EPYC)"}, {"method": "HSE06", "program": "our DFT code", "values": {"volume": 24.47, "a": 12.611, "b": 6.354, "c": 10.995}, "minus_measured": {"volume": 1.14, "a": 0.201, "b": 0.134, "c": 0.115}, "volume_above_measured_percent": 4.9, "vCPU_hours": 2.6, "longest_run": "Our DFT code, HSE06 single point with band energies (36 atoms, 4 k-points, bands at 3 k-points): 1.8 min on 16 vCPUs (Intel Xeon)"}, {"method": "HSE06+D3", "program": "our DFT code", "values": {"volume": 22.4, "a": 12.227, "b": 6.149, "c": 10.728}, "minus_measured": {"volume": -0.93, "a": -0.183, "b": -0.071, "c": -0.152}, "volume_above_measured_percent": -4.0, "vCPU_hours": 2.4, "longest_run": "Our DFT code, HSE06+D3 relaxation (36 atoms, 12 k-points, 8 steps): 1.9 min on 32 vCPUs (AMD EPYC)"}, {"method": "HSEsol", "program": "our DFT code", "values": {"volume": 23.09, "a": 12.369, "b": 6.217, "c": 10.811}, "minus_measured": {"volume": -0.24, "a": -0.041, "b": -0.003, "c": -0.069}, "volume_above_measured_percent": -1.0, "vCPU_hours": 15, "longest_run": "Our DFT code, HSEsol relaxation (36 atoms, 12 k-points, 8 steps): 22 min on 32 vCPUs (AMD EPYC)"}, {"method": "PBE0", "program": "our DFT code", "values": {"volume": 24.43, "a": 12.597, "b": 6.346, "c": 11.003}, "minus_measured": {"volume": 1.1, "a": 0.187, "b": 0.126, "c": 0.123}, "volume_above_measured_percent": 4.7, "vCPU_hours": 3.2, "longest_run": "Our DFT code, PBE0 relaxation (36 atoms, 12 k-points, 7 steps): 2.9 min on 32 vCPUs (Intel Xeon)"}, {"method": "r²SCAN0", "program": "our DFT code", "values": {"volume": 24.11, "a": 12.517, "b": 6.309, "c": 10.989}, "minus_measured": {"volume": 0.78, "a": 0.107, "b": 0.089, "c": 0.109}, "volume_above_measured_percent": 3.3, "vCPU_hours": 4.0, "longest_run": "Our DFT code, r²SCAN0 relaxation (36 atoms, 12 k-points, 7 steps): 4.3 min on 32 vCPUs (AMD EPYC)"}, {"method": "r²SCANh", "program": "our DFT code", "values": {"volume": 24.17, "a": 12.542, "b": 6.322, "c": 10.976}, "minus_measured": {"volume": 0.84, "a": 0.132, "b": 0.102, "c": 0.096}, "volume_above_measured_percent": 3.6, "vCPU_hours": 2.7, "longest_run": "Our DFT code, r²SCAN single point with band energies (36 atoms, 12 k-points, bands at 40 k-points): 3.3 min on 4 vCPUs (Intel Xeon Platinum 8488C)"}]}, "without_a_value": [{"methods": ["HSE06 in VASP", "r²SCAN in VASP"], "why": "It gave no result. The electrons did not reach self-consistency."}, {"methods": ["revTPSS in VASP"], "why": "Our set-up doesn't run it."}, {"methods": ["r²SCAN-L in VASP"], "why": "Our set-up doesn't run it."}]}